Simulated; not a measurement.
{"formula": "ScPO4", "space_group": "I4_1/amd", "property": "cell", "units": {"volume": "Å³ per atom", "a": "Å", "c": "Å"}, "notes": ["The measured volume is a single paper's, mostly at room temperature, and other papers' can differ from it by 1 or 2%.", "A calculated cell leaves out zero-point and thermal expansion, unless its method names them.", "The starting structure is a measured one from the Crystallography Open Database, with 12 atoms in the primitive cell.", "A method without structure_from relaxed the crystal itself. Its time sums all of its runs on this crystal, with any search of magnetic orders. A method with structure_from starts from that ground state, whose runs its time leaves out, and so does one with relaxed_again_from, which then relaxes the crystal by its own method. Runs on elements and free atoms, which many crystals share, are mostly left out too. Machines differ, so like runs' times can differ severalfold. K-points are counted before symmetry."], "measured": [{"quantity": "volume", "value": 10.5, "conditions": "at an unlisted temperature", "source": "Bernhard et al., American Mineralogist 83, 625, 1998; COD 9001949"}, {"quantity": "a", "value": 6.589, "conditions": "at an unlisted temperature", "source": "Bernhard et al., American Mineralogist 83, 625, 1998; COD 9001949"}, {"quantity": "c", "value": 5.806, "conditions": "at an unlisted temperature", "source": "Bernhard et al., American Mineralogist 83, 625, 1998; COD 9001949"}], "calculated": {"the local density approximation": [{"method": "LDA", "program": "our DFT code", "values": {"volume": 10.11, "a": 6.503, "c": 5.736}, "minus_measured": {"volume": -0.39, "a": -0.086, "c": -0.07}, "volume_above_measured_percent": -3.8, "vCPU_hours": 0.028, "longest_run": "Our DFT code, LDA single point (12 atoms, 72 k-points, spin-polarised): 5 s on 4 vCPUs (Intel Xeon)"}], "GGAs": [{"method": "AM05", "program": "VASP 6.6.1", "values": {"volume": 10.5, "a": 6.607, "c": 5.775}, "minus_measured": {"volume": 0.0, "a": 0.018, "c": -0.031}, "volume_above_measured_percent": 0.0}, {"method": "BLYP", "program": "our DFT code", "values": {"volume": 11.04, "a": 6.721, "c": 5.867}, "minus_measured": {"volume": 0.54, "a": 0.132, "c": 0.061}, "volume_above_measured_percent": 5.2, "vCPU_hours": 0.031, "longest_run": "Our DFT code, BLYP relaxation (12 atoms, 72 k-points, 7 steps): 7 s on 4 vCPUs (Intel Xeon)"}, {"method": "PBE", "program": "our DFT code", "values": {"volume": 10.8, "a": 6.673, "c": 5.822}, "minus_measured": {"volume": 0.3, "a": 0.084, "c": 0.016}, "volume_above_measured_percent": 2.8, "vCPU_hours": 0.027, "longest_run": "Our DFT code, PBE relaxation (12 atoms, 72 k-points, 7 steps): 6 s on 4 vCPUs (Intel Xeon)"}, {"method": "PBEsol", "program": "our DFT code", "values": {"volume": 10.44, "a": 6.586, "c": 5.777}, "minus_measured": {"volume": -0.06, "a": -0.003, "c": -0.029}, "volume_above_measured_percent": -0.6, "vCPU_hours": 0.03, "longest_run": "Our DFT code, PBEsol relaxation (12 atoms, 72 k-points, 6 steps): 6 s on 4 vCPUs (Intel Xeon)"}, {"method": "revPBE", "program": "our DFT code", "values": {"volume": 11.07, "a": 6.744, "c": 5.839}, "minus_measured": {"volume": 0.57, "a": 0.155, "c": 0.033}, "volume_above_measured_percent": 5.4, "vCPU_hours": 0.032, "longest_run": "Our DFT code, revPBE relaxation (12 atoms, 72 k-points, 7 steps): 7 s on 4 vCPUs (Intel Xeon)"}, {"method": "RPBE", "program": "our DFT code", "values": {"volume": 11.17, "a": 6.771, "c": 5.845}, "minus_measured": {"volume": 0.67, "a": 0.182, "c": 0.039}, "volume_above_measured_percent": 6.3, "vCPU_hours": 0.029, "longest_run": "Our DFT code, RPBE relaxation (12 atoms, 72 k-points, 7 steps): 7 s on 4 vCPUs (Intel Xeon)"}], "GGAs with dispersion forces": [{"method": "BEEF-vdW", "program": "VASP 6.6.1", "values": {"volume": 10.85, "a": 6.68, "c": 5.833}, "minus_measured": {"volume": 0.35, "a": 0.091, "c": 0.027}, "volume_above_measured_percent": 3.3}, {"method": "optB86b-vdW", "program": "VASP 6.6.1", "values": {"volume": 10.55, "a": 6.598, "c": 5.814}, "minus_measured": {"volume": 0.05, "a": 0.009, "c": 0.008}, "volume_above_measured_percent": 0.4}, {"method": "optB88-vdW", "program": "VASP 6.6.1", "values": {"volume": 10.6, "a": 6.607, "c": 5.829}, "minus_measured": {"volume": 0.1, "a": 0.018, "c": 0.023}, "volume_above_measured_percent": 1.0}, {"method": "PBE+D3", "program": "our DFT code", "values": {"volume": 10.56, "a": 6.604, "c": 5.811}, "minus_measured": {"volume": 0.06, "a": 0.015, "c": 0.005}, "volume_above_measured_percent": 0.5, "vCPU_hours": 0.033, "longest_run": "Our DFT code, PBE+D3 relaxation (12 atoms, 72 k-points, 7 steps): 6 s on 4 vCPUs (Intel Xeon)"}, {"method": "rev-vdW-DF2", "program": "VASP 6.6.1", "values": {"volume": 10.56, "a": 6.601, "c": 5.817}, "minus_measured": {"volume": 0.06, "a": 0.012, "c": 0.011}, "volume_above_measured_percent": 0.6}, {"method": "revPBE+D3", "program": "our DFT code", "values": {"volume": 10.54, "a": 6.592, "c": 5.824}, "minus_measured": {"volume": 0.04, "a": 0.003, "c": 0.018}, "volume_above_measured_percent": 0.4, "vCPU_hours": 0.032, "longest_run": "Our DFT code, revPBE+D3 relaxation (12 atoms, 72 k-points, 6 steps): 6 s on 4 vCPUs (Intel Xeon)"}, {"method": "rVV10", "program": "VASP 6.6.1", "values": {"volume": 10.76, "a": 6.638, "c": 5.862}, "minus_measured": {"volume": 0.26, "a": 0.049, "c": 0.056}, "volume_above_measured_percent": 2.5}, {"method": "vdW-DF-cx", "program": "VASP 6.6.1", "values": {"volume": 10.48, "a": 6.586, "c": 5.8}, "minus_measured": {"volume": -0.02, "a": -0.003, "c": -0.006}, "volume_above_measured_percent": -0.2}, {"method": "vdW-DF2", "program": "VASP 6.6.1", "values": {"volume": 11.09, "a": 6.706, "c": 5.92}, "minus_measured": {"volume": 0.59, "a": 0.117, "c": 0.114}, "volume_above_measured_percent": 5.6}, {"method": "vdW-DF3-opt2", "program": "VASP 6.6.1", "values": {"volume": 10.51, "a": 6.589, "c": 5.811}, "minus_measured": {"volume": 0.01, "a": 0.0, "c": 0.005}, "volume_above_measured_percent": 0.1}], "meta-GGAs": [{"method": "LAK", "program": "VASP 6.6.1", "values": {"volume": 10.61, "a": 6.617, "c": 5.813}, "minus_measured": {"volume": 0.11, "a": 0.028, "c": 0.007}, "volume_above_measured_percent": 1.0}, {"method": "MS2", "program": "VASP 6.6.1", "values": {"volume": 10.49, "a": 6.6, "c": 5.778}, "minus_measured": {"volume": -0.01, "a": 0.011, "c": -0.028}, "volume_above_measured_percent": -0.2}, {"method": "revTPSS", "program": "VASP 6.6.1", "values": {"volume": 10.58, "a": 6.618, "c": 5.798}, "minus_measured": {"volume": 0.08, "a": 0.029, "c": -0.008}, "volume_above_measured_percent": 0.8}, {"method": "r²SCAN", "program": "our DFT code", "values": {"volume": 10.49, "a": 6.591, "c": 5.793}, "minus_measured": {"volume": -0.01, "a": 0.002, "c": -0.013}, "volume_above_measured_percent": -0.2, "vCPU_hours": 0.051, "longest_run": "Our DFT code, r²SCAN single point (12 atoms, 72 k-points, spin-polarised): 9 s on 4 vCPUs (AMD EPYC)"}, {"method": "r²SCAN+D3", "program": "our DFT code", "values": {"volume": 10.39, "a": 6.566, "c": 5.785}, "minus_measured": {"volume": -0.11, "a": -0.023, "c": -0.021}, "volume_above_measured_percent": -1.1, "vCPU_hours": 0.038, "longest_run": "Our DFT code, r²SCAN+D3 relaxation (12 atoms, 72 k-points, 6 steps): 7 s on 4 vCPUs (Intel Xeon)"}, {"method": "r²SCAN+D4", "program": "our DFT code", "values": {"volume": 10.4, "a": 6.567, "c": 5.785}, "minus_measured": {"volume": -0.1, "a": -0.022, "c": -0.021}, "volume_above_measured_percent": -1.0, "vCPU_hours": 0.036, "longest_run": "Our DFT code, r²SCAN+D4 relaxation (12 atoms, 72 k-points, 6 steps): 6 s on 4 vCPUs (Intel Xeon)"}, {"method": "r²SCAN+rVV10", "program": "our DFT code", "values": {"volume": 10.4, "a": 6.565, "c": 5.79}, "minus_measured": {"volume": -0.1, "a": -0.024, "c": -0.016}, "volume_above_measured_percent": -1.0, "vCPU_hours": 0.044, "longest_run": "Our DFT code, r²SCAN+rVV10 relaxation (12 atoms, 72 k-points, 6 steps): 11 s on 4 vCPUs (Intel Xeon Platinum 8488C)"}, {"method": "SCAN", "program": "VASP 6.6.1", "values": {"volume": 10.43, "a": 6.582, "c": 5.78}, "minus_measured": {"volume": -0.07, "a": -0.007, "c": -0.026}, "volume_above_measured_percent": -0.7}], "hybrid functionals": [{"method": "B3LYP", "program": "our DFT code", "values": {"volume": 10.7, "a": 6.643, "c": 5.82}, "minus_measured": {"volume": 0.2, "a": 0.054, "c": 0.014}, "volume_above_measured_percent": 1.9, "vCPU_hours": 0.19, "longest_run": "Our DFT code, B3LYP relaxation (12 atoms, 3×3×3 k-mesh, 7 steps): 18 s on 16 vCPUs (Intel Xeon)"}, {"method": "HSE06", "program": "our DFT code", "values": {"volume": 10.49, "a": 6.601, "c": 5.777}, "minus_measured": {"volume": -0.01, "a": 0.012, "c": -0.029}, "volume_above_measured_percent": -0.1, "vCPU_hours": 0.15, "longest_run": "Our DFT code, HSE06 relaxation (12 atoms, 3×3×3 k-mesh, 5 steps): 16 s on 16 vCPUs (Intel Xeon)"}, {"method": "HSE06+D3", "program": "our DFT code", "values": {"volume": 10.26, "a": 6.541, "c": 5.758}, "minus_measured": {"volume": -0.24, "a": -0.048, "c": -0.048}, "volume_above_measured_percent": -2.3, "vCPU_hours": 0.15, "longest_run": "Our DFT code, HSE06+D3 relaxation (12 atoms, 3×3×3 k-mesh, 6 steps): 15 s on 16 vCPUs (Intel Xeon)"}, {"method": "HSEsol", "program": "our DFT code", "values": {"volume": 10.24, "a": 6.541, "c": 5.746}, "minus_measured": {"volume": -0.26, "a": -0.048, "c": -0.06}, "volume_above_measured_percent": -2.5, "vCPU_hours": 0.56, "longest_run": "Our DFT code, HSEsol single point with band energies (12 atoms, 45 k-points, bands at 3 k-points): 88 s on 16 vCPUs (Intel Xeon)"}, {"method": "PBE0", "program": "our DFT code", "values": {"volume": 10.48, "a": 6.598, "c": 5.778}, "minus_measured": {"volume": -0.02, "a": 0.009, "c": -0.028}, "volume_above_measured_percent": -0.2, "vCPU_hours": 0.17, "longest_run": "Our DFT code, PBE0 relaxation (12 atoms, 3×3×3 k-mesh, 5 steps): 16 s on 16 vCPUs (Intel Xeon)"}, {"method": "r²SCAN0", "program": "our DFT code", "values": {"volume": 10.32, "a": 6.554, "c": 5.768}, "minus_measured": {"volume": -0.18, "a": -0.035, "c": -0.038}, "volume_above_measured_percent": -1.7, "vCPU_hours": 0.23, "longest_run": "Our DFT code, r²SCAN0 relaxation (12 atoms, 3×3×3 k-mesh, 7 steps): 30 s on 16 vCPUs (Intel Xeon)"}, {"method": "r²SCANh", "program": "our DFT code", "values": {"volume": 10.42, "a": 6.576, "c": 5.781}, "minus_measured": {"volume": -0.08, "a": -0.013, "c": -0.025}, "volume_above_measured_percent": -0.8, "vCPU_hours": 0.17, "longest_run": "Our DFT code, r²SCANh relaxation (12 atoms, 3×3×3 k-mesh, 6 steps): 16 s on 16 vCPUs (Intel Xeon)"}]}, "without_a_value": [{"methods": ["r²SCAN-L in VASP"], "why": "Our set-up doesn't run it."}, {"methods": ["OFR2 in VASP"], "why": "Our set-up doesn't run it."}]}